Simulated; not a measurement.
{"formula": "Fe", "space_group": "Im-3m", "property": "cell", "units": {"volume": "Å³ per atom", "a": "Å"}, "notes": ["The measured volume is a single paper's, mostly at room temperature, and other papers' can differ from it by 1 or 2%.", "A calculated cell leaves out zero-point and thermal expansion, unless its method names them.", "The starting structure is a measured one from the Crystallography Open Database, with 1 atom in the primitive cell.", "Each ground state has the lowest of a few collinear magnetic orders, which needn't be the real crystal's.", "A method without structure_from relaxed the crystal itself. Its time sums all of its runs on this crystal, with any search of magnetic orders. A method with structure_from starts from that ground state, whose runs its time leaves out, and so does one with relaxed_again_from, which then relaxes the crystal by its own method. Runs on elements and free atoms, which many crystals share, are mostly left out too. Machines differ, so like runs' times can differ severalfold. K-points are counted before symmetry."], "measured": [{"quantity": "volume", "value": 11.76, "conditions": "at 298 K", "source": "Zhang and Guyot, Physics and Chemistry of Minerals, 1999; COD 9006587"}, {"quantity": "a", "value": 2.865, "conditions": "at 298 K", "source": "Zhang and Guyot, Physics and Chemistry of Minerals, 1999; COD 9006587"}], "calculated": {"the local density approximation": [{"method": "LDA", "program": "our DFT code", "values": {"volume": 10.42, "a": 2.752}, "minus_measured": {"volume": -1.34, "a": -0.113}, "volume_above_measured_percent": -11.4, "magnetic_order": "ferromagnetic", "vCPU_hours": 3.1, "longest_run": "Our DFT code, LDA relaxation (2 atoms, 4,536 k-points, spin-polarised, 15 steps): 3.5 min on 4 vCPUs (Intel Xeon)"}], "GGAs": [{"method": "AM05", "program": "VASP 6.6.1", "values": {"volume": 10.81, "a": 2.786}, "minus_measured": {"volume": -0.95, "a": -0.079}, "volume_above_measured_percent": -8.1, "magnetic_order": "ferromagnetic"}, {"method": "BLYP", "program": "our DFT code", "values": {"volume": 11.86, "a": 2.873}, "minus_measured": {"volume": 0.1, "a": 0.008}, "volume_above_measured_percent": 0.9, "magnetic_order": "ferromagnetic", "vCPU_hours": 0.53, "longest_run": "Our DFT code, BLYP relaxation (4 atoms, 810 k-points, spin-polarised, 8 steps): 86 s on 4 vCPUs (Intel Xeon)"}, {"method": "PBE", "program": "our DFT code", "values": {"volume": 11.35, "a": 2.832}, "minus_measured": {"volume": -0.41, "a": -0.033}, "volume_above_measured_percent": -3.4, "magnetic_order": "ferromagnetic", "vCPU_hours": 0.47, "longest_run": "Our DFT code, PBE relaxation (2 atoms, 4,000 k-points, spin-polarised, 14 steps): 56 s on 4 vCPUs (AMD EPYC)"}, {"method": "PBEsol", "program": "our DFT code", "values": {"volume": 10.82, "a": 2.787}, "minus_measured": {"volume": -0.94, "a": -0.078}, "volume_above_measured_percent": -7.9, "magnetic_order": "ferromagnetic", "vCPU_hours": 0.67, "longest_run": "Our DFT code, PBEsol relaxation (4 atoms, 1,024 k-points, spin-polarised, 18 steps): 2.6 min on 4 vCPUs (Intel Xeon)"}, {"method": "revPBE", "program": "our DFT code", "values": {"volume": 11.61, "a": 2.853}, "minus_measured": {"volume": -0.15, "a": -0.012}, "volume_above_measured_percent": -1.3, "magnetic_order": "ferromagnetic", "vCPU_hours": 0.45, "longest_run": "Our DFT code, revPBE relaxation (2 atoms, 4,000 k-points, spin-polarised, 12 steps): 61 s on 4 vCPUs (AMD EPYC)"}, {"method": "RPBE", "program": "our DFT code", "values": {"volume": 11.71, "a": 2.861}, "minus_measured": {"volume": -0.05, "a": -0.004}, "volume_above_measured_percent": -0.4, "magnetic_order": "ferromagnetic", "vCPU_hours": 0.49, "longest_run": "Our DFT code, RPBE relaxation (4 atoms, 810 k-points, spin-polarised, 8 steps): 79 s on 4 vCPUs (Intel Xeon)"}, {"method": "PBEsol, at 300 K with vibrations, on the crystal relaxed again in that", "program": "Our DFT code; the learned potential PET-OMat", "relaxed_again_from": "r²SCAN", "calculation": "quasi-harmonic phonons", "magnetic_order_of_its_ground_state": "ferromagnetic", "notes": ["Learned potentials only chose its wavevectors and screened its stability."], "caution": "Some of these results are doubtful; see the notes after them.", "values": {"volume": 10.92}, "details": {"volume": "and 10.82 without them"}, "minus_measured": {"volume": -0.84}, "vCPU_hours": 6.3, "longest_run": "Our DFT code, PBEsol single point (8 atoms, 7×7×7 k-mesh, spin-polarised): 3.2 min on 4 vCPUs (Intel Xeon)", "notes_on_the_results": {"notes": ["In PBEsol the crystal relaxed again to a volume 8% smaller than its ground state's. So a difference from a value for the ground state's structure may be partly the structure's."]}}], "GGAs with dispersion forces": [{"method": "BEEF-vdW", "program": "VASP 6.6.1", "values": {"volume": 11.67, "a": 2.858}, "minus_measured": {"volume": -0.09, "a": -0.007}, "volume_above_measured_percent": -0.8, "magnetic_order": "ferromagnetic"}, {"method": "optB86b-vdW", "program": "VASP 6.6.1", "values": {"volume": 11.06, "a": 2.807}, "minus_measured": {"volume": -0.7, "a": -0.058}, "volume_above_measured_percent": -5.9, "magnetic_order": "ferromagnetic"}, {"method": "optB88-vdW", "program": "VASP 6.6.1", "values": {"volume": 11.25, "a": 2.823}, "minus_measured": {"volume": -0.51, "a": -0.042}, "volume_above_measured_percent": -4.3, "magnetic_order": "ferromagnetic"}, {"method": "PBE+D3", "program": "our DFT code", "values": {"volume": 11.05, "a": 2.807}, "minus_measured": {"volume": -0.71, "a": -0.058}, "volume_above_measured_percent": -6.0, "magnetic_order": "ferromagnetic", "vCPU_hours": 0.53, "longest_run": "Our DFT code, PBE+D3 relaxation (4 atoms, 4,840 k-points, spin-polarised, 7 steps): 65 s on 16 vCPUs (Intel Xeon)"}, {"method": "rev-vdW-DF2", "program": "VASP 6.6.1", "values": {"volume": 11.09, "a": 2.81}, "minus_measured": {"volume": -0.67, "a": -0.055}, "volume_above_measured_percent": -5.7, "magnetic_order": "ferromagnetic"}, {"method": "revPBE+D3", "program": "our DFT code", "values": {"volume": 11.02, "a": 2.804}, "minus_measured": {"volume": -0.74, "a": -0.061}, "volume_above_measured_percent": -6.3, "magnetic_order": "ferromagnetic", "vCPU_hours": 0.92, "longest_run": "Our DFT code, revPBE+D3 relaxation (4 atoms, 4,840 k-points, spin-polarised, 7 steps): 98 s on 16 vCPUs (AMD EPYC)"}, {"method": "rVV10", "program": "VASP 6.6.1", "values": {"volume": 11.46, "a": 2.84}, "minus_measured": {"volume": -0.3, "a": -0.025}, "volume_above_measured_percent": -2.6, "magnetic_order": "ferromagnetic"}, {"method": "vdW-DF-cx", "program": "VASP 6.6.1", "values": {"volume": 10.92, "a": 2.795}, "minus_measured": {"volume": -0.84, "a": -0.07}, "volume_above_measured_percent": -7.1, "magnetic_order": "ferromagnetic"}, {"method": "vdW-DF2", "program": "VASP 6.6.1", "values": {"volume": 12.11, "a": 2.893}, "minus_measured": {"volume": 0.35, "a": 0.028}, "volume_above_measured_percent": 3.0, "magnetic_order": "ferromagnetic"}, {"method": "vdW-DF3-opt2", "program": "VASP 6.6.1", "values": {"volume": 11.05, "a": 2.806}, "minus_measured": {"volume": -0.71, "a": -0.059}, "volume_above_measured_percent": -6.0, "magnetic_order": "ferromagnetic"}], "meta-GGAs": [{"method": "LAK", "program": "VASP 6.6.1", "values": {"volume": 12.65, "a": 2.935}, "minus_measured": {"volume": 0.89, "a": 0.07}, "volume_above_measured_percent": 7.6, "magnetic_order": "ferromagnetic"}, {"method": "MS2", "program": "VASP 6.6.1", "notes": ["In our tests on magnetic metals, MS2's runs in VASP on one structure settled in states up to 0.17 eV per atom apart."], "values": {"volume": 10.85, "a": 2.789}, "minus_measured": {"volume": -0.91, "a": -0.076}, "volume_above_measured_percent": -7.7, "magnetic_order": "ferromagnetic"}, {"method": "OFR2", "program": "VASP 6.6.1", "values": {"volume": 10.94, "a": 2.797}, "minus_measured": {"volume": -0.82, "a": -0.068}, "volume_above_measured_percent": -7.0, "magnetic_order": "ferromagnetic"}, {"method": "revTPSS", "program": "VASP 6.6.1", "values": {"volume": 10.86, "a": 2.79}, "minus_measured": {"volume": -0.9, "a": -0.075}, "volume_above_measured_percent": -7.6, "magnetic_order": "ferromagnetic"}, {"method": "r²SCAN", "program": "our DFT code", "values": {"volume": 11.77, "a": 2.866}, "minus_measured": {"volume": 0.01, "a": 0.001}, "volume_above_measured_percent": 0.1, "magnetic_order": "ferromagnetic", "vCPU_hours": 1.5, "longest_run": "Our DFT code, r²SCAN relaxation (2 atoms, 8,664 k-points, spin-polarised, 7 steps): 1.8 min on 16 vCPUs (Intel Xeon)"}, {"method": "r²SCAN", "program": "VASP 6.6.1", "values": {"volume": 11.71, "a": 2.861}, "minus_measured": {"volume": -0.05, "a": -0.004}, "volume_above_measured_percent": -0.4, "magnetic_order": "ferromagnetic"}, {"method": "r²SCAN+D3", "program": "our DFT code", "values": {"volume": 11.64, "a": 2.855}, "minus_measured": {"volume": -0.12, "a": -0.01}, "volume_above_measured_percent": -1.0, "magnetic_order": "ferromagnetic", "vCPU_hours": 1.3, "longest_run": "Our DFT code, r²SCAN+D3 relaxation (4 atoms, 810 k-points, spin-polarised, 10 steps): 1.8 min on 16 vCPUs (AMD EPYC)"}, {"method": "r²SCAN+D4", "program": "our DFT code", "values": {"volume": 11.69, "a": 2.86}, "minus_measured": {"volume": -0.07, "a": -0.005}, "volume_above_measured_percent": -0.6, "magnetic_order": "ferromagnetic", "vCPU_hours": 1.2, "longest_run": "Our DFT code, r²SCAN+D4 relaxation (4 atoms, 4,840 k-points, spin-polarised, 8 steps): 79 s on 16 vCPUs (AMD EPYC)"}, {"method": "r²SCAN+rVV10", "program": "our DFT code", "values": {"volume": 11.66, "a": 2.857}, "minus_measured": {"volume": -0.1, "a": -0.008}, "volume_above_measured_percent": -0.9, "magnetic_order": "ferromagnetic", "vCPU_hours": 1.6, "longest_run": "Our DFT code, r²SCAN+rVV10 relaxation (4 atoms, 810 k-points, spin-polarised, 10 steps): 2.7 min on 16 vCPUs (AMD EPYC)"}, {"method": "r²SCAN, at 300 K with vibrations", "program": "Our DFT code; the learned potential PET-OMat", "structure_from": "r²SCAN", "calculation": "quasi-harmonic phonons", "magnetic_order_of_its_ground_state": "ferromagnetic", "notes": ["Learned potentials only chose its wavevectors and screened its stability."], "values": {"volume": 11.92}, "details": {"volume": "and 11.77 without them"}, "minus_measured": {"volume": 0.16}, "vCPU_hours": 3.0, "longest_run": "Our DFT code, r²SCAN single point (6 atoms, 384 k-points, spin-polarised): 2.9 min on 4 vCPUs (Intel Xeon)"}], "hybrid functionals": [{"method": "B3LYP", "program": "our DFT code", "values": {"volume": 12.47, "a": 2.922}, "minus_measured": {"volume": 0.71, "a": 0.057}, "volume_above_measured_percent": 6.1, "magnetic_order": "ferromagnetic", "vCPU_hours": 19, "longest_run": "Our DFT code, B3LYP relaxation (2 atoms, 2,048 k-points, spin-polarised, 7 steps): 19 min on 16 vCPUs (AMD EPYC)"}, {"method": "HSE06", "program": "our DFT code", "values": {"volume": 12.34, "a": 2.911}, "minus_measured": {"volume": 0.58, "a": 0.046}, "volume_above_measured_percent": 4.9, "magnetic_order": "ferromagnetic", "vCPU_hours": 12, "longest_run": "Our DFT code, HSE06 relaxation (2 atoms, 2,048 k-points, spin-polarised, 6 steps): 15 min on 16 vCPUs (AMD EPYC)"}, {"method": "HSE06+D3", "program": "our DFT code", "values": {"volume": 11.93, "a": 2.879}, "minus_measured": {"volume": 0.17, "a": 0.014}, "volume_above_measured_percent": 1.4, "magnetic_order": "ferromagnetic", "vCPU_hours": 11, "longest_run": "Our DFT code, HSE06+D3 relaxation (2 atoms, 2,048 k-points, spin-polarised, 6 steps): 15 min on 16 vCPUs (AMD EPYC)"}, {"method": "HSEsol", "program": "our DFT code", "values": {"volume": 11.9, "a": 2.876}, "minus_measured": {"volume": 0.14, "a": 0.011}, "volume_above_measured_percent": 1.2, "magnetic_order": "ferromagnetic", "vCPU_hours": 12, "longest_run": "Our DFT code, HSEsol relaxation (2 atoms, 2,048 k-points, spin-polarised, 6 steps): 16 min on 16 vCPUs (AMD EPYC)"}, {"method": "PBE0", "program": "our DFT code", "values": {"volume": 12.31, "a": 2.909}, "minus_measured": {"volume": 0.55, "a": 0.044}, "volume_above_measured_percent": 4.7, "magnetic_order": "ferromagnetic", "vCPU_hours": 17, "longest_run": "Our DFT code, PBE0 relaxation (2 atoms, 2,048 k-points, spin-polarised, 6 steps): 20 min on 16 vCPUs (AMD EPYC)"}, {"method": "r²SCAN0", "program": "our DFT code", "values": {"volume": 12.25, "a": 2.904}, "minus_measured": {"volume": 0.49, "a": 0.039}, "volume_above_measured_percent": 4.2, "magnetic_order": "ferromagnetic", "vCPU_hours": 23, "longest_run": "Our DFT code, r²SCAN0 relaxation (2 atoms, 2,048 k-points, spin-polarised, 11 steps): 46 min on 16 vCPUs (Intel Xeon)"}, {"method": "r²SCANh", "program": "our DFT code", "values": {"volume": 12.06, "a": 2.889}, "minus_measured": {"volume": 0.3, "a": 0.024}, "volume_above_measured_percent": 2.6, "magnetic_order": "ferromagnetic", "vCPU_hours": 14, "longest_run": "Our DFT code, r²SCANh relaxation (2 atoms, 2,048 k-points, spin-polarised, 8 steps): 22 min on 16 vCPUs (AMD EPYC)"}]}, "without_a_value": [{"methods": ["PBE+U in our DFT code"], "why": "Our set-up doesn't run it: PBE+U's Hubbard U and elements' energies were fitted to oxides, and don't hold in an alloy."}, {"methods": ["SCAN in VASP"], "why": "Our set-up doesn't run it."}, {"methods": ["AFQMC on the volume, on r²SCAN in our DFT code"], "why": "Our set-up doesn't run it: As it's set up here, AFQMC walks closed shells at one k-point, so it takes only an insulator without moments, and this crystal isn't one."}]}